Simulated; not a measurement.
{"formula": "Mo3Sb7", "space_group": "Im-3m", "property": "sound and Debye temperature", "units": {"Debye temperature": "K"}, "notes": ["The starting structure is a calculated one from the Alexandria database, with 20 atoms in the primitive cell.", "A method without structure_from relaxed the crystal itself. Its time sums all of its runs on this crystal, with any search of magnetic orders. A method with structure_from starts from that ground state, whose runs its time leaves out, and so does one with relaxed_again_from, which then relaxes the crystal by its own method. Runs on elements and free atoms, which many crystals share, are mostly left out too. Machines differ, so like runs' times can differ severalfold. K-points are counted before symmetry."], "notes_on_several_methods": [{"methods": ["B3LYP, from the polycrystal's moduli", "HSE06+D3, from the polycrystal's moduli", "HSE06, from the polycrystal's moduli", "HSEsol, from the polycrystal's moduli", "PBE0, from the polycrystal's moduli", "r²SCANh, from the polycrystal's moduli"], "note": "Those differ slightly, which adds to the error of any difference between the runs, and can by itself fail a check."}], "measured": [{"quantity": "Debye temperature", "value": 283, "conditions": "from the low-temperature heat capacity, on a polycrystal", "source": "Tran et al., arXiv:0803.2948, 2008"}], "calculated": {"the local density approximation": [{"method": "LDA, from the elastic constants", "program": "our DFT code", "structure_from": "LDA", "calculation": "Christoffel's equation for sound", "values": {"Debye temperature": 313}, "minus_measured": {"Debye temperature": 30}, "vCPU_hours": 2.2, "longest_run": "Our DFT code, LDA relaxation in a fixed cell for the elastic constants (20 atoms, 9×9×9 k-mesh, 7 steps): 4.3 min on 16 vCPUs (Intel Xeon)"}], "GGAs": [{"method": "AM05, from the elastic constants", "program": "VASP 6.6.1", "structure_from": "AM05", "calculation": "Christoffel's equation for sound", "values": {"Debye temperature": 311}, "minus_measured": {"Debye temperature": 28}}, {"method": "BLYP, from the elastic constants", "program": "our DFT code", "structure_from": "BLYP", "calculation": "Christoffel's equation for sound", "values": {"Debye temperature": 270}, "minus_measured": {"Debye temperature": -13}, "vCPU_hours": 2.3, "longest_run": "Our DFT code, BLYP relaxation in a fixed cell for the elastic constants (20 atoms, 8×8×8 k-mesh, 6 steps): 4.6 min on 16 vCPUs (Intel Xeon)"}, {"method": "PBE, from the elastic constants", "program": "our DFT code", "structure_from": "PBE", "calculation": "Christoffel's equation for sound", "values": {"Debye temperature": 296}, "minus_measured": {"Debye temperature": 13}, "vCPU_hours": 2.2, "longest_run": "Our DFT code, PBE relaxation in a fixed cell for the elastic constants (20 atoms, 8×8×8 k-mesh, 6 steps): 4.2 min on 16 vCPUs (Intel Xeon)"}, {"method": "PBEsol, from the elastic constants", "program": "our DFT code", "structure_from": "PBEsol", "calculation": "Christoffel's equation for sound", "values": {"Debye temperature": 308}, "minus_measured": {"Debye temperature": 25}, "vCPU_hours": 1.7, "longest_run": "Our DFT code, PBEsol relaxation in a fixed cell for the elastic constants (20 atoms, 8×8×8 k-mesh, 7 steps): 4.2 min on 16 vCPUs (Intel Xeon)"}, {"method": "revPBE, from the elastic constants", "program": "our DFT code", "structure_from": "revPBE", "calculation": "Christoffel's equation for sound", "values": {"Debye temperature": 293}, "minus_measured": {"Debye temperature": 10}, "vCPU_hours": 1.4, "longest_run": "Our DFT code, revPBE relaxation in a fixed cell for the elastic constants (20 atoms, 8×8×8 k-mesh, 6 steps): 2.9 min on 16 vCPUs (AMD EPYC)"}, {"method": "RPBE, from the elastic constants", "program": "our DFT code", "structure_from": "RPBE", "calculation": "Christoffel's equation for sound", "values": {"Debye temperature": 291}, "minus_measured": {"Debye temperature": 8}, "vCPU_hours": 2.5, "longest_run": "Our DFT code, RPBE relaxation in a fixed cell for the elastic constants (20 atoms, 8×8×8 k-mesh, 7 steps): 5.1 min on 16 vCPUs (Intel Xeon)"}], "GGAs with dispersion forces": [{"method": "BEEF-vdW, from the elastic constants", "program": "VASP 6.6.1", "structure_from": "BEEF-vdW", "calculation": "Christoffel's equation for sound", "values": {"Debye temperature": 293}, "minus_measured": {"Debye temperature": 10}}, {"method": "optB86b-vdW, from the elastic constants", "program": "VASP 6.6.1", "structure_from": "optB86b-vdW", "calculation": "Christoffel's equation for sound", "values": {"Debye temperature": 300}, "minus_measured": {"Debye temperature": 17}}, {"method": "optB88-vdW, from the elastic constants", "program": "VASP 6.6.1", "structure_from": "optB88-vdW", "calculation": "Christoffel's equation for sound", "values": {"Debye temperature": 290}, "minus_measured": {"Debye temperature": 7}}, {"method": "PBE+D3, from the elastic constants", "program": "our DFT code", "structure_from": "PBE+D3", "calculation": "Christoffel's equation for sound", "values": {"Debye temperature": 306}, "minus_measured": {"Debye temperature": 23}, "vCPU_hours": 1.2, "longest_run": "Our DFT code, PBE+D3 relaxation in a fixed cell for the elastic constants (20 atoms, 8×8×8 k-mesh, 6 steps): 2.7 min on 16 vCPUs (AMD EPYC)"}, {"method": "rev-vdW-DF2, from the elastic constants", "program": "VASP 6.6.1", "structure_from": "rev-vdW-DF2", "calculation": "Christoffel's equation for sound", "values": {"Debye temperature": 299}, "minus_measured": {"Debye temperature": 16}}, {"method": "revPBE+D3, from the elastic constants", "program": "our DFT code", "structure_from": "revPBE+D3", "calculation": "Christoffel's equation for sound", "values": {"Debye temperature": 313}, "minus_measured": {"Debye temperature": 30}, "vCPU_hours": 1.4, "longest_run": "Our DFT code, revPBE+D3 relaxation in a fixed cell for the elastic constants (20 atoms, 9×9×9 k-mesh, 6 steps): 2.6 min on 16 vCPUs (AMD EPYC)"}, {"method": "rVV10, from the elastic constants", "program": "VASP 6.6.1", "structure_from": "rVV10", "calculation": "Christoffel's equation for sound", "values": {"Debye temperature": 283}, "minus_measured": {"Debye temperature": 0}}, {"method": "vdW-DF-cx, from the elastic constants", "program": "VASP 6.6.1", "structure_from": "vdW-DF-cx", "calculation": "Christoffel's equation for sound", "values": {"Debye temperature": 304}, "minus_measured": {"Debye temperature": 21}}, {"method": "vdW-DF2, from the elastic constants", "program": "VASP 6.6.1", "structure_from": "vdW-DF2", "calculation": "Christoffel's equation for sound", "values": {"Debye temperature": 255}, "minus_measured": {"Debye temperature": -28}}, {"method": "vdW-DF3-opt2, from the elastic constants", "program": "VASP 6.6.1", "structure_from": "vdW-DF3-opt2", "calculation": "Christoffel's equation for sound", "values": {"Debye temperature": 299}, "minus_measured": {"Debye temperature": 16}}], "meta-GGAs": [{"method": "MS2, from the elastic constants", "program": "VASP 6.6.1", "structure_from": "MS2", "calculation": "Christoffel's equation for sound", "values": {"Debye temperature": 310}, "minus_measured": {"Debye temperature": 27}}, {"method": "OFR2, from the elastic constants", "program": "VASP 6.6.1", "structure_from": "OFR2", "calculation": "Christoffel's equation for sound", "values": {"Debye temperature": 301}, "minus_measured": {"Debye temperature": 18}}, {"method": "r²SCAN+D3, from the elastic constants", "program": "our DFT code", "structure_from": "r²SCAN+D3", "calculation": "Christoffel's equation for sound", "values": {"Debye temperature": 307}, "minus_measured": {"Debye temperature": 24}, "vCPU_hours": 4.9, "longest_run": "Our DFT code, r²SCAN+D3 relaxation in a fixed cell for the elastic constants (20 atoms, 8×8×8 k-mesh, 11 steps): 9.6 min on 16 vCPUs (Intel Xeon)"}, {"method": "r²SCAN+rVV10, from the elastic constants", "program": "our DFT code", "structure_from": "r²SCAN+rVV10", "calculation": "Christoffel's equation for sound", "values": {"Debye temperature": 307}, "minus_measured": {"Debye temperature": 24}, "vCPU_hours": 3.0, "longest_run": "Our DFT code, r²SCAN+rVV10 relaxation in a fixed cell for the elastic constants (20 atoms, 8×8×8 k-mesh, 6 steps): 5.9 min on 16 vCPUs (Intel Xeon)"}, {"method": "r²SCAN, from the elastic constants", "program": "our DFT code", "structure_from": "r²SCAN", "calculation": "Christoffel's equation for sound", "values": {"Debye temperature": 304}, "minus_measured": {"Debye temperature": 21}, "vCPU_hours": 3.2, "longest_run": "Our DFT code, r²SCAN relaxation in a fixed cell for the elastic constants (20 atoms, 8×8×8 k-mesh, 7 steps): 9.0 min on 16 vCPUs (Intel Xeon)"}, {"method": "r²SCAN, from the elastic constants", "program": "VASP 6.6.1", "structure_from": "r²SCAN", "calculation": "Christoffel's equation for sound", "values": {"Debye temperature": 303}, "minus_measured": {"Debye temperature": 20}}, {"method": "SCAN, from the elastic constants", "program": "VASP 6.6.1", "structure_from": "SCAN", "calculation": "Christoffel's equation for sound", "values": {"Debye temperature": 302}, "minus_measured": {"Debye temperature": 19}}], "hybrid functionals": [{"method": "B3LYP, from the polycrystal's moduli", "program": "our DFT code", "structure_from": "B3LYP", "calculation": "small strains in a hybrid", "notes": ["Our DFT code strained the relaxed crystal in B3LYP. Its stresses are corrected for a coarse k-mesh by runs of r²SCAN.", "With unscreened exchange a metal's shear constants may be further off."], "values": {"Debye temperature": 256}, "minus_measured": {"Debye temperature": -27}, "vCPU_hours": 9.2, "longest_run": "Our DFT code, B3LYP relaxation in a fixed cell for the elastic constants (20 atoms, 2×2×2 k-mesh, 10 steps): 18 min on 16 vCPUs (Intel Xeon)", "notes_on_the_results": {"notes": ["With 27 k-points on the coarse mesh in place of 8, the bulk and shear moduli are 111 and 42.6 GPa, and single strains' stiffnesses move by up to 28%."]}}, {"method": "HSE06+D3, from the polycrystal's moduli", "program": "our DFT code", "structure_from": "HSE06+D3", "calculation": "small strains in HSE06", "notes": ["Our DFT code strained the relaxed crystal in HSE06+D3. Its stresses are corrected for a coarse k-mesh by runs of r²SCAN+rVV10."], "values": {"Debye temperature": 322}, "minus_measured": {"Debye temperature": 39}, "vCPU_hours": 8.1, "longest_run": "Our DFT code, HSE06+D3 relaxation in a fixed cell for the elastic constants (20 atoms, 2×2×2 k-mesh, 6 steps): 9.1 min on 16 vCPUs (Intel Xeon)", "notes_on_the_results": {"notes": ["With 27 k-points on the coarse mesh in place of 8, the bulk and shear moduli are 149 and 64.0 GPa, and single strains' stiffnesses move by up to 2%."]}}, {"method": "HSE06, from the polycrystal's moduli", "program": "our DFT code", "structure_from": "HSE06", "calculation": "small strains in HSE06", "notes": ["Our DFT code strained the relaxed crystal in HSE06. Its stresses are corrected for a coarse k-mesh by runs of r²SCAN."], "values": {"Debye temperature": 308}, "minus_measured": {"Debye temperature": 25}, "vCPU_hours": 9.4, "longest_run": "Our DFT code, HSE06 relaxation in a fixed cell for the elastic constants (20 atoms, 2×2×2 k-mesh, 13 steps): 17 min on 16 vCPUs (Intel Xeon)", "notes_on_the_results": {"notes": ["With 27 k-points on the coarse mesh in place of 8, the bulk and shear moduli are 133 and 57.7 GPa, and single strains' stiffnesses move by up to 3%."]}}, {"method": "HSEsol, from the polycrystal's moduli", "program": "our DFT code", "structure_from": "HSEsol", "calculation": "small strains in a hybrid", "notes": ["Our DFT code strained the relaxed crystal in HSEsol. Its stresses are corrected for a coarse k-mesh by runs of r²SCAN."], "values": {"Debye temperature": 315}, "minus_measured": {"Debye temperature": 32}, "vCPU_hours": 9.7, "longest_run": "Our DFT code, HSEsol relaxation in a fixed cell for the elastic constants (20 atoms, 2×2×2 k-mesh, 13 steps): 20 min on 16 vCPUs (Intel Xeon)", "notes_on_the_results": {"notes": ["With 27 k-points on the coarse mesh in place of 8, the bulk and shear moduli are 140 and 60.7 GPa, and single strains' stiffnesses move by up to 2%."]}}, {"method": "PBE0, from the polycrystal's moduli", "program": "our DFT code", "structure_from": "PBE0", "calculation": "small strains in a hybrid", "notes": ["Our DFT code strained the relaxed crystal in PBE0. Its stresses are corrected for a coarse k-mesh by runs of r²SCAN.", "With unscreened exchange a metal's shear constants may be further off."], "values": {"Debye temperature": 277}, "minus_measured": {"Debye temperature": -6}, "vCPU_hours": 10, "longest_run": "Our DFT code, PBE0 relaxation in a fixed cell for the elastic constants (20 atoms, 2×2×2 k-mesh, 8 steps): 13 min on 16 vCPUs (Intel Xeon)", "notes_on_the_results": {"notes": ["With 27 k-points on the coarse mesh in place of 8, the bulk and shear moduli are 132 and 47.4 GPa, and single strains' stiffnesses move by up to 6%."]}}, {"method": "r²SCANh, from the polycrystal's moduli", "program": "our DFT code", "structure_from": "r²SCANh", "calculation": "small strains in a hybrid", "notes": ["Our DFT code strained the relaxed crystal in r²SCANh. Its stresses are corrected for a coarse k-mesh by runs of r²SCAN.", "With unscreened exchange a metal's shear constants may be further off."], "values": {"Debye temperature": 294}, "minus_measured": {"Debye temperature": 11}, "vCPU_hours": 12, "longest_run": "Our DFT code, r²SCANh relaxation in a fixed cell for the elastic constants (20 atoms, 2×2×2 k-mesh, 15 steps): 24 min on 16 vCPUs (Intel Xeon)", "notes_on_the_results": {"notes": ["With 27 k-points on the coarse mesh in place of 8, the bulk and shear moduli are 128 and 52.5 GPa, and single strains' stiffnesses move by up to 2%."]}}]}, "without_a_value": [{"methods": ["small strains in a hybrid, on r²SCAN0 in our DFT code"], "why": "It ran, and gave no value of this that we count. Its report says: There are no reliable elastic constants in r²SCAN0. A strained cell lies 5.5 meV per atom lower than it would if its stress were linear in the strain, so the stresses give no reliable elastic constants. That can happen where a strain lets an open shell's orbitals or spins settle into another state, or where the crystal is near an instability."}, {"methods": ["Christoffel's equation for sound, on r²SCAN+D4 in our DFT code"], "why": "It ran, and gave no value of this that we count. Its report says: Sound, from the elastic constants by our DFT code's r²SCAN+D4: not settled. By the program dftd4, D4's coefficients change steeply with the strain, as they do at a step in that term, so the stresses give no reliable elastic constants."}, {"methods": ["Christoffel's equation for sound, on LAK in VASP"], "why": "It ran, and gave no value of this that we count. Its report says: Sound, from the elastic constants by VASP's LAK: not settled, since a strained cell's calculation failed."}, {"methods": ["Christoffel's equation for sound, on PBE+U in our DFT code"], "why": "It ran, and gave no value of this that we count. Its report says: Sound, from the elastic constants by our DFT code's PBE+U: not settled. The different strains' stresses disagree too much to give reliable elastic constants."}]}